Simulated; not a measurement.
{"formula": "Zr", "space_group": "P6_3/mmc", "property": "Sommerfeld coefficient", "units": {"Sommerfeld coefficient": "mJ/(mol K²)"}, "notes": ["A measured coefficient includes the enhancement of the electrons' mass by phonons and by spin fluctuations.", "The measured volume is a single paper's, mostly at room temperature, and other papers' can differ from it by 1 or 2%.", "A value from a ground state's bands leaves out spin–orbit coupling.", "The starting structure is a measured one from the Crystallography Open Database, with 2 atoms in the primitive cell.", "A method without structure_from relaxed the crystal itself. Its time sums all of its runs on this crystal, with any search of magnetic orders. A method with structure_from starts from that ground state, whose runs its time leaves out, and so does one with relaxed_again_from, which then relaxes the crystal by its own method. Runs on elements and free atoms, which many crystals share, are mostly left out too. Machines differ, so like runs' times can differ severalfold. K-points are counted before symmetry."], "measured": [{"quantity": "Sommerfeld coefficient", "value": 2.77, "source": "quoted by Krnel et al., Materials, 2022"}], "calculated": {"the local density approximation": [{"method": "LDA's bands alone, averaged over about 0.1 eV", "program": "our DFT code", "values": {"Sommerfeld coefficient": 2.44}, "minus_measured": {"Sommerfeld coefficient": -0.33}, "volume_above_measured_percent": -6.4, "vCPU_hours": 0.059, "longest_run": "Our DFT code, LDA relaxation (2 atoms, 5,733 k-points, 5 steps): 15 s on 4 vCPUs (AMD EPYC)"}], "GGAs": [{"method": "BLYP's bands alone, averaged over about 0.1 eV", "program": "our DFT code", "values": {"Sommerfeld coefficient": 2.41}, "minus_measured": {"Sommerfeld coefficient": -0.36}, "volume_above_measured_percent": 3.8, "vCPU_hours": 0.057, "longest_run": "Our DFT code, BLYP relaxation (2 atoms, 5,200 k-points, 5 steps): 14 s on 4 vCPUs (AMD EPYC)"}, {"method": "PBE's bands alone, averaged over about 0.1 eV", "program": "our DFT code", "values": {"Sommerfeld coefficient": 2.28}, "minus_measured": {"Sommerfeld coefficient": -0.49}, "volume_above_measured_percent": 0.5, "vCPU_hours": 0.053, "longest_run": "Our DFT code, PBE relaxation (2 atoms, 5,733 k-points, 4 steps): 9 s on 4 vCPUs (AMD EPYC)"}, {"method": "PBEsol's bands alone, averaged over about 0.1 eV", "program": "our DFT code", "values": {"Sommerfeld coefficient": 2.33}, "minus_measured": {"Sommerfeld coefficient": -0.44}, "volume_above_measured_percent": -3.5, "vCPU_hours": 0.053, "longest_run": "Our DFT code, PBEsol relaxation (2 atoms, 2,250 k-points, 6 steps): 10 s on 4 vCPUs (AMD EPYC)"}, {"method": "revPBE's bands alone, averaged over about 0.1 eV", "program": "our DFT code", "values": {"Sommerfeld coefficient": 2.24}, "minus_measured": {"Sommerfeld coefficient": -0.53}, "volume_above_measured_percent": 2.2, "vCPU_hours": 0.06, "longest_run": "Our DFT code, revPBE single point (4 atoms, 784 k-points, spin-polarised, light settings): 13 s on 4 vCPUs (Intel Xeon)"}, {"method": "RPBE's bands alone, averaged over about 0.1 eV", "program": "our DFT code", "values": {"Sommerfeld coefficient": 2.23}, "minus_measured": {"Sommerfeld coefficient": -0.54}, "volume_above_measured_percent": 2.9, "vCPU_hours": 0.058, "longest_run": "Our DFT code, RPBE single point (4 atoms, 784 k-points, spin-polarised, light settings): 12 s on 4 vCPUs (Intel Xeon)"}], "GGAs with dispersion forces": [{"method": "BEEF-vdW's bands alone, averaged over about 0.1 eV", "program": "VASP 6.6.1", "values": {"Sommerfeld coefficient": 2.22}, "minus_measured": {"Sommerfeld coefficient": -0.55}, "volume_above_measured_percent": 0.9}, {"method": "optB86b-vdW's bands alone, averaged over about 0.1 eV", "program": "VASP 6.6.1", "values": {"Sommerfeld coefficient": 2.3}, "minus_measured": {"Sommerfeld coefficient": -0.47}, "volume_above_measured_percent": -2.0}, {"method": "optB88-vdW's bands alone, averaged over about 0.1 eV", "program": "VASP 6.6.1", "values": {"Sommerfeld coefficient": 2.33}, "minus_measured": {"Sommerfeld coefficient": -0.44}, "volume_above_measured_percent": -0.8}, {"method": "PBE+D3's bands alone, averaged over about 0.1 eV", "program": "our DFT code", "values": {"Sommerfeld coefficient": 2.28}, "minus_measured": {"Sommerfeld coefficient": -0.49}, "volume_above_measured_percent": -3.6, "vCPU_hours": 0.063, "longest_run": "Our DFT code, PBE+D3 relaxation (2 atoms, 5,733 k-points, 5 steps): 14 s on 4 vCPUs (AMD EPYC)"}, {"method": "rev-vdW-DF2's bands alone, averaged over about 0.1 eV", "program": "VASP 6.6.1", "values": {"Sommerfeld coefficient": 2.32}, "minus_measured": {"Sommerfeld coefficient": -0.45}, "volume_above_measured_percent": -1.8}, {"method": "revPBE+D3's bands alone, averaged over about 0.1 eV", "program": "our DFT code", "values": {"Sommerfeld coefficient": 2.26}, "minus_measured": {"Sommerfeld coefficient": -0.51}, "volume_above_measured_percent": -5.2, "vCPU_hours": 0.049, "longest_run": "Our DFT code, revPBE+D3 relaxation (2 atoms, 5,733 k-points, 5 steps): 10 s on 4 vCPUs (AMD EPYC)"}, {"method": "rVV10's bands alone, averaged over about 0.1 eV", "program": "VASP 6.6.1", "values": {"Sommerfeld coefficient": 2.29}, "minus_measured": {"Sommerfeld coefficient": -0.48}, "volume_above_measured_percent": 1.9}, {"method": "vdW-DF-cx's bands alone, averaged over about 0.1 eV", "program": "VASP 6.6.1", "values": {"Sommerfeld coefficient": 2.3}, "minus_measured": {"Sommerfeld coefficient": -0.47}, "volume_above_measured_percent": -3.1}, {"method": "vdW-DF2's bands alone, averaged over about 0.1 eV", "program": "VASP 6.6.1", "values": {"Sommerfeld coefficient": 2.35}, "minus_measured": {"Sommerfeld coefficient": -0.42}, "volume_above_measured_percent": 5.7}, {"method": "vdW-DF3-opt2's bands alone, averaged over about 0.1 eV", "program": "VASP 6.6.1", "values": {"Sommerfeld coefficient": 2.32}, "minus_measured": {"Sommerfeld coefficient": -0.45}, "volume_above_measured_percent": -2.2}], "meta-GGAs": [{"method": "LAK's bands alone, averaged over about 0.1 eV", "program": "VASP 6.6.1", "values": {"Sommerfeld coefficient": 1.62}, "minus_measured": {"Sommerfeld coefficient": -1.15}, "volume_above_measured_percent": 7.1}, {"method": "MS2's bands alone, averaged over about 0.1 eV", "program": "VASP 6.6.1", "values": {"Sommerfeld coefficient": 1.9}, "minus_measured": {"Sommerfeld coefficient": -0.87}, "volume_above_measured_percent": -0.2}, {"method": "OFR2's bands alone, averaged over about 0.1 eV", "program": "VASP 6.6.1", "values": {"Sommerfeld coefficient": 1.95}, "minus_measured": {"Sommerfeld coefficient": -0.82}, "volume_above_measured_percent": 0.3}, {"method": "revTPSS's bands alone, averaged over about 0.1 eV", "program": "VASP 6.6.1", "values": {"Sommerfeld coefficient": 2.2}, "minus_measured": {"Sommerfeld coefficient": -0.57}, "volume_above_measured_percent": -1.8}, {"method": "r²SCAN's bands alone, averaged over about 0.1 eV", "program": "our DFT code", "values": {"Sommerfeld coefficient": 1.8}, "minus_measured": {"Sommerfeld coefficient": -0.97}, "volume_above_measured_percent": 0.9, "vCPU_hours": 0.087, "longest_run": "Our DFT code, r²SCAN relaxation (2 atoms, 5,200 k-points, 4 steps): 39 s on 4 vCPUs (Intel Xeon)"}, {"method": "r²SCAN's bands alone, averaged over about 0.1 eV", "program": "VASP 6.6.1", "values": {"Sommerfeld coefficient": 1.78}, "minus_measured": {"Sommerfeld coefficient": -0.99}, "volume_above_measured_percent": 1.0}, {"method": "r²SCAN+D3's bands alone, averaged over about 0.1 eV", "program": "our DFT code", "values": {"Sommerfeld coefficient": 1.8}, "minus_measured": {"Sommerfeld coefficient": -0.97}, "volume_above_measured_percent": -0.9, "vCPU_hours": 0.046, "longest_run": "Our DFT code, r²SCAN+D3 relaxation (2 atoms, 5,733 k-points, 5 steps): 14 s on 4 vCPUs (AMD EPYC)"}, {"method": "r²SCAN+D4's bands alone, averaged over about 0.1 eV", "program": "our DFT code", "values": {"Sommerfeld coefficient": 1.8}, "minus_measured": {"Sommerfeld coefficient": -0.97}, "volume_above_measured_percent": 0.5, "vCPU_hours": 0.046, "longest_run": "Our DFT code, r²SCAN+D4 relaxation (2 atoms, 5,733 k-points, 4 steps): 17 s on 4 vCPUs (AMD EPYC)"}, {"method": "r²SCAN+rVV10's bands alone, averaged over about 0.1 eV", "program": "our DFT code", "values": {"Sommerfeld coefficient": 1.8}, "minus_measured": {"Sommerfeld coefficient": -0.97}, "volume_above_measured_percent": -0.1, "vCPU_hours": 0.074, "longest_run": "Our DFT code, r²SCAN+rVV10 relaxation (2 atoms, 2,250 k-points, 5 steps): 16 s on 4 vCPUs (AMD EPYC)"}, {"method": "SCAN's bands alone, averaged over about 0.1 eV", "program": "VASP 6.6.1", "values": {"Sommerfeld coefficient": 1.92}, "minus_measured": {"Sommerfeld coefficient": -0.85}, "volume_above_measured_percent": 0.8}]}, "without_a_value": [{"methods": ["AM05 in VASP"], "why": "It gave no result. The electrons did not reach self-consistency."}]}